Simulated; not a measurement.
{"formula": "Nb3Sn", "space_group": "Pm-3n", "property": "cell", "units": {"volume": "Å³ per atom", "a": "Å"}, "notes": ["The measured volume is a single paper's, mostly at room temperature, and other papers' can differ from it by 1 or 2%.", "A calculated cell leaves out zero-point and thermal expansion, unless its method names them.", "The starting structure is a measured one from the Crystallography Open Database, with 8 atoms in the primitive cell.", "Each ground state has the lowest of a few collinear magnetic orders, which needn't be the real crystal's.", "A method without structure_from relaxed the crystal itself. Its time sums all of its runs on this crystal, with any search of magnetic orders. A method with structure_from starts from that ground state, whose runs its time leaves out, and so does one with relaxed_again_from, which then relaxes the crystal by its own method. Runs on elements and free atoms, which many crystals share, are mostly left out too. Machines differ, so like runs' times can differ severalfold. K-points are counted before symmetry."], "measured": [{"quantity": "volume", "value": 18.49, "conditions": "at an unlisted temperature", "source": "Transactions of the Metallurgical Society of AIME 230, 1494, 1964; COD 1523423"}, {"quantity": "a", "value": 5.289, "conditions": "at an unlisted temperature", "source": "Transactions of the Metallurgical Society of AIME 230, 1494, 1964; COD 1523423"}], "calculated": {"learned potentials": [{"method": "MACE-MPA-0 (a learned potential that was trained on PBE), at its own relaxed structure and not DFT's", "program": "UPET 0.3.1; MACE 0.3.16; ASE 3.30", "calculation": "a look by learned potentials", "values": {"volume": 19.02}, "minus_measured": {"volume": 0.53}, "vCPU_hours": 0.23, "longest_run": "The learned potentials MACE-MPA-0, PET-MAD, PET-OMat and PET-OMATPES, relaxation in each (7 atoms): 28 s on 4 vCPUs (Intel Xeon)", "time_is_shared_with": ["PET-OMATPES", "PET-OMat"]}, {"method": "PET-OMat (a learned potential that was trained on PBE), at its own relaxed structure and not DFT's", "program": "UPET 0.3.1; MACE 0.3.16; ASE 3.30", "calculation": "a look by learned potentials", "values": {"volume": 18.92}, "minus_measured": {"volume": 0.43}, "vCPU_hours": 0.23, "longest_run": "The learned potentials MACE-MPA-0, PET-MAD, PET-OMat and PET-OMATPES, relaxation in each (7 atoms): 28 s on 4 vCPUs (Intel Xeon)", "time_is_shared_with": ["PET-OMATPES", "MACE-MPA-0"]}, {"method": "PET-OMATPES (a learned potential that was trained on r²SCAN), at its own relaxed structure and not DFT's", "program": "UPET 0.3.1; MACE 0.3.16; ASE 3.30", "calculation": "a look by learned potentials", "values": {"volume": 18.87}, "minus_measured": {"volume": 0.38}, "vCPU_hours": 0.23, "longest_run": "The learned potentials MACE-MPA-0, PET-MAD, PET-OMat and PET-OMATPES, relaxation in each (7 atoms): 28 s on 4 vCPUs (Intel Xeon)", "time_is_shared_with": ["PET-OMat", "MACE-MPA-0"]}], "the local density approximation": [{"method": "LDA", "program": "our DFT code", "values": {"volume": 17.79, "a": 5.221}, "minus_measured": {"volume": -0.7, "a": -0.068}, "volume_above_measured_percent": -3.8, "magnetic_order": "none", "vCPU_hours": 0.24, "longest_run": "Our DFT code, LDA single point (16 atoms, 128 k-points, spin-polarised, light settings): 42 s on 4 vCPUs (Intel Xeon)"}], "GGAs": [{"method": "AM05", "program": "VASP 6.6.1", "values": {"volume": 18.1, "a": 5.251}, "minus_measured": {"volume": -0.39, "a": -0.038}, "volume_above_measured_percent": -2.1, "magnetic_order": "none"}, {"method": "BLYP", "program": "our DFT code", "values": {"volume": 19.6, "a": 5.393}, "minus_measured": {"volume": 1.11, "a": 0.104}, "volume_above_measured_percent": 6.0, "magnetic_order": "none", "vCPU_hours": 0.28, "longest_run": "Our DFT code, BLYP relaxation (8 atoms, 256 k-points, 6 steps): 37 s on 4 vCPUs (Intel Xeon)"}, {"method": "PBE", "program": "VASP 6.6.1", "values": {"volume": 18.8, "a": 5.318}, "minus_measured": {"volume": 0.31, "a": 0.029}, "volume_above_measured_percent": 1.6, "magnetic_order": "none"}, {"method": "PBE", "program": "our DFT code", "values": {"volume": 18.81, "a": 5.319}, "minus_measured": {"volume": 0.32, "a": 0.03}, "volume_above_measured_percent": 1.7, "magnetic_order": "none", "vCPU_hours": 0.22, "longest_run": "Our DFT code, PBE single point (16 atoms, 128 k-points, spin-polarised, light settings): 39 s on 4 vCPUs (AMD EPYC)"}, {"method": "PBEsol", "program": "our DFT code", "values": {"volume": 18.18, "a": 5.259}, "minus_measured": {"volume": -0.31, "a": -0.03}, "volume_above_measured_percent": -1.7, "magnetic_order": "none", "vCPU_hours": 0.3, "longest_run": "Our DFT code, PBEsol single point (16 atoms, 128 k-points, spin-polarised, light settings): 69 s on 4 vCPUs (Intel Xeon)"}, {"method": "PBEsol", "program": "VASP 6.6.1", "values": {"volume": 18.16, "a": 5.257}, "minus_measured": {"volume": -0.33, "a": -0.032}, "volume_above_measured_percent": -1.8, "magnetic_order": "none"}, {"method": "revPBE", "program": "our DFT code", "values": {"volume": 19.05, "a": 5.341}, "minus_measured": {"volume": 0.56, "a": 0.052}, "volume_above_measured_percent": 3.0, "magnetic_order": "none", "vCPU_hours": 0.32, "longest_run": "Our DFT code, revPBE single point (16 atoms, 128 k-points, spin-polarised, light settings): 85 s on 4 vCPUs (Intel Xeon)"}, {"method": "RPBE", "program": "our DFT code", "values": {"volume": 19.14, "a": 5.35}, "minus_measured": {"volume": 0.65, "a": 0.061}, "volume_above_measured_percent": 3.5, "magnetic_order": "none", "vCPU_hours": 0.34, "longest_run": "Our DFT code, RPBE single point (16 atoms, 128 k-points, spin-polarised, light settings): 74 s on 4 vCPUs (Intel Xeon)"}, {"method": "PBEsol, at 300 K with vibrations, on the crystal relaxed again in that", "program": "Our DFT code; the learned potential PET-OMAD; the learned potential PET-MAD; the learned potential PET-OMat", "relaxed_again_from": "r²SCAN", "calculation": "quasi-harmonic phonons", "notes": ["Learned potentials only chose its wavevectors and screened its stability."], "values": {"volume": 18.32}, "details": {"volume": "and 18.18 without them"}, "minus_measured": {"volume": -0.17}, "vCPU_hours": 0.63, "longest_run": "Our DFT code, PBEsol single point (32 atoms, 60 k-points): 26 s on 16 vCPUs (AMD EPYC)"}], "GGAs with dispersion forces": [{"method": "BEEF-vdW", "program": "VASP 6.6.1", "values": {"volume": 18.88, "a": 5.326}, "minus_measured": {"volume": 0.39, "a": 0.037}, "volume_above_measured_percent": 2.1, "magnetic_order": "none"}, {"method": "optB86b-vdW", "program": "VASP 6.6.1", "values": {"volume": 18.44, "a": 5.284}, "minus_measured": {"volume": -0.05, "a": -0.005}, "volume_above_measured_percent": -0.3, "magnetic_order": "none"}, {"method": "optB88-vdW", "program": "VASP 6.6.1", "values": {"volume": 18.73, "a": 5.312}, "minus_measured": {"volume": 0.24, "a": 0.023}, "volume_above_measured_percent": 1.3, "magnetic_order": "none"}, {"method": "PBE+D3", "program": "our DFT code", "values": {"volume": 18.14, "a": 5.255}, "minus_measured": {"volume": -0.35, "a": -0.034}, "volume_above_measured_percent": -1.9, "magnetic_order": "none", "vCPU_hours": 0.22, "longest_run": "Our DFT code, PBE+D3 single point (16 atoms, 128 k-points, spin-polarised, light settings): 36 s on 4 vCPUs (AMD EPYC)"}, {"method": "rev-vdW-DF2", "program": "VASP 6.6.1", "values": {"volume": 18.49, "a": 5.288}, "minus_measured": {"volume": 0.0, "a": -0.001}, "volume_above_measured_percent": 0.0, "magnetic_order": "none"}, {"method": "revPBE+D3", "program": "our DFT code", "values": {"volume": 17.79, "a": 5.221}, "minus_measured": {"volume": -0.7, "a": -0.068}, "volume_above_measured_percent": -3.8, "magnetic_order": "none", "vCPU_hours": 0.21, "longest_run": "Our DFT code, revPBE+D3 single point (16 atoms, 128 k-points, spin-polarised, light settings): 45 s on 4 vCPUs (Intel Xeon)"}, {"method": "rVV10", "program": "VASP 6.6.1", "values": {"volume": 19.17, "a": 5.353}, "minus_measured": {"volume": 0.68, "a": 0.064}, "volume_above_measured_percent": 3.7, "magnetic_order": "none"}, {"method": "vdW-DF-cx", "program": "VASP 6.6.1", "values": {"volume": 18.25, "a": 5.265}, "minus_measured": {"volume": -0.24, "a": -0.024}, "volume_above_measured_percent": -1.3, "magnetic_order": "none"}, {"method": "vdW-DF2", "program": "VASP 6.6.1", "values": {"volume": 20.01, "a": 5.43}, "minus_measured": {"volume": 1.52, "a": 0.141}, "volume_above_measured_percent": 8.2, "magnetic_order": "none"}, {"method": "vdW-DF3-opt2", "program": "VASP 6.6.1", "values": {"volume": 18.44, "a": 5.283}, "minus_measured": {"volume": -0.05, "a": -0.006}, "volume_above_measured_percent": -0.3, "magnetic_order": "none"}], "meta-GGAs": [{"method": "LAK", "program": "VASP 6.6.1", "values": {"volume": 19.5, "a": 5.384}, "minus_measured": {"volume": 1.01, "a": 0.095}, "volume_above_measured_percent": 5.5, "magnetic_order": "ferromagnetic, too faint to trust"}, {"method": "MS2", "program": "VASP 6.6.1", "values": {"volume": 18.37, "a": 5.277}, "minus_measured": {"volume": -0.12, "a": -0.012}, "volume_above_measured_percent": -0.7, "magnetic_order": "none"}, {"method": "r²SCAN", "program": "our DFT code", "values": {"volume": 18.65, "a": 5.304}, "minus_measured": {"volume": 0.16, "a": 0.015}, "volume_above_measured_percent": 0.9, "magnetic_order": "ferromagnetic, undecided", "vCPU_hours": 0.55, "longest_run": "Our DFT code, r²SCAN single point (16 atoms, 128 k-points, spin-polarised, light settings): 70 s on 4 vCPUs (AMD EPYC)"}, {"method": "r²SCAN", "program": "VASP 6.6.1", "values": {"volume": 18.66, "a": 5.304}, "minus_measured": {"volume": 0.17, "a": 0.015}, "volume_above_measured_percent": 0.9, "magnetic_order": "ferromagnetic, undecided"}, {"method": "r²SCAN", "program": "ABINIT 10.8.3", "values": {"volume": 18.63, "a": 5.302}, "minus_measured": {"volume": 0.14, "a": 0.013}, "volume_above_measured_percent": 0.7, "magnetic_order": "ferromagnetic, undecided"}, {"method": "r²SCAN+D3", "program": "our DFT code", "values": {"volume": 18.35, "a": 5.276}, "minus_measured": {"volume": -0.14, "a": -0.013}, "volume_above_measured_percent": -0.8, "magnetic_order": "ferromagnetic, undecided", "vCPU_hours": 0.58, "longest_run": "Our DFT code, r²SCAN+D3 single point (16 atoms, 128 k-points, spin-polarised, light settings): 59 s on 4 vCPUs (AMD EPYC)"}, {"method": "r²SCAN+D4", "program": "our DFT code", "values": {"volume": 18.54, "a": 5.294}, "minus_measured": {"volume": 0.05, "a": 0.005}, "volume_above_measured_percent": 0.3, "magnetic_order": "ferromagnetic, undecided", "vCPU_hours": 0.58, "longest_run": "Our DFT code, r²SCAN+D4 single point (16 atoms, 128 k-points, spin-polarised, light settings): 2.0 min on 4 vCPUs (Intel Xeon)"}, {"method": "r²SCAN+rVV10", "program": "our DFT code", "values": {"volume": 18.5, "a": 5.289}, "minus_measured": {"volume": 0.01, "a": 0.0}, "volume_above_measured_percent": 0.0, "magnetic_order": "ferromagnetic, undecided", "vCPU_hours": 0.83, "longest_run": "Our DFT code, r²SCAN+rVV10 single point (8 atoms, 686 k-points, spin-polarised): 70 s on 4 vCPUs (Intel Xeon)"}, {"method": "SCAN", "program": "VASP 6.6.1", "values": {"volume": 18.54, "a": 5.293}, "minus_measured": {"volume": 0.05, "a": 0.004}, "volume_above_measured_percent": 0.2, "magnetic_order": "ferromagnetic, undecided"}, {"method": "r²SCAN, at 300 K with vibrations", "program": "Our DFT code; the learned potential PET-OMat", "structure_from": "r²SCAN", "calculation": "quasi-harmonic phonons", "magnetic_order_of_its_ground_state": "ferromagnetic, undecided", "notes": ["Learned potentials only chose its wavevectors and screened its stability."], "values": {"volume": 18.79}, "details": {"volume": "and 18.65 without them"}, "minus_measured": {"volume": 0.3}, "vCPU_hours": 26, "longest_run": "Our DFT code, r²SCAN single point (32 atoms, 60 k-points, spin-polarised): 5.4 min on 16 vCPUs (Intel Xeon)"}], "hybrid functionals": [{"method": "HSE06", "program": "our DFT code", "values": {"volume": 18.42, "a": 5.282}, "minus_measured": {"volume": -0.07, "a": -0.007}, "volume_above_measured_percent": -0.4, "magnetic_order": "ferromagnetic, too faint to trust", "vCPU_hours": 2.3, "longest_run": "Our DFT code, HSE06 relaxation (8 atoms, 5×5×5 k-mesh, spin-polarised, 5 steps): 3.7 min on 16 vCPUs (Intel Xeon)"}, {"method": "HSE06", "program": "VASP 6.6.1", "values": {"volume": 18.39, "a": 5.279}, "minus_measured": {"volume": -0.1, "a": -0.01}, "volume_above_measured_percent": -0.6, "magnetic_order": "ferromagnetic"}, {"method": "HSE06+D3", "program": "our DFT code", "values": {"volume": 17.55, "a": 5.197}, "minus_measured": {"volume": -0.94, "a": -0.092}, "volume_above_measured_percent": -5.1, "magnetic_order": "ferromagnetic, too faint to trust", "vCPU_hours": 2.6, "longest_run": "Our DFT code, HSE06+D3 relaxation (8 atoms, 5×5×5 k-mesh, spin-polarised, 5 steps): 3.7 min on 16 vCPUs (Intel Xeon)"}, {"method": "HSEsol", "program": "our DFT code", "values": {"volume": 18.03, "a": 5.244}, "minus_measured": {"volume": -0.46, "a": -0.045}, "volume_above_measured_percent": -2.5, "magnetic_order": "ferromagnetic, too faint to trust", "vCPU_hours": 2.0, "longest_run": "Our DFT code, HSEsol relaxation (8 atoms, 5×5×5 k-mesh, spin-polarised, 5 steps): 2.9 min on 16 vCPUs (AMD EPYC)"}, {"method": "PBE0", "program": "our DFT code", "values": {"volume": 18.4, "a": 5.28}, "minus_measured": {"volume": -0.09, "a": -0.009}, "volume_above_measured_percent": -0.5, "magnetic_order": "none", "vCPU_hours": 1.5, "longest_run": "Our DFT code, PBE0 single point (8 atoms, 5×5×5 k-mesh, spin-polarised): 1.9 min on 16 vCPUs (Intel Xeon)"}, {"method": "r²SCAN0", "program": "our DFT code", "values": {"volume": 18.38, "a": 5.278}, "minus_measured": {"volume": -0.11, "a": -0.011}, "volume_above_measured_percent": -0.6, "magnetic_order": "ferromagnetic, too faint to trust", "vCPU_hours": 2.3, "longest_run": "Our DFT code, r²SCAN0 relaxation (8 atoms, 5×5×5 k-mesh, spin-polarised, 5 steps): 2.9 min on 16 vCPUs (AMD EPYC)"}, {"method": "r²SCANh", "program": "our DFT code", "values": {"volume": 18.53, "a": 5.293}, "minus_measured": {"volume": 0.04, "a": 0.004}, "volume_above_measured_percent": 0.2, "magnetic_order": "ferromagnetic, too faint to trust", "vCPU_hours": 2.5, "longest_run": "Our DFT code, r²SCANh relaxation (8 atoms, 5×5×5 k-mesh, spin-polarised, 4 steps): 5.1 min on 16 vCPUs (AMD EPYC)"}]}, "without_a_value": [{"methods": ["revTPSS in VASP"], "why": "Our set-up doesn't run it."}, {"methods": ["r²SCAN-L in VASP"], "why": "Our set-up doesn't run it."}, {"methods": ["OFR2 in VASP"], "why": "It gave no result. The electrons did not reach self-consistency."}, {"methods": ["AFQMC on the volume, on r²SCAN in our DFT code"], "why": "Our set-up doesn't run it: As it's set up here, AFQMC walks closed shells at one k-point, so it takes only an insulator without moments, and this crystal isn't one."}]}